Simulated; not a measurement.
{"formula": "BaZnF4", "space_group": "Cmc2_1", "property": "cell", "units": {"volume": "Å³ per atom", "a": "Å", "b": "Å", "c": "Å"}, "notes": ["The measured volume is a single paper's, mostly at room temperature, and other papers' can differ from it by 1 or 2%.", "A calculated cell leaves out zero-point and thermal expansion, unless its method names them.", "The starting structure is a measured one from the Crystallography Open Database, with 12 atoms in the primitive cell.", "A method without structure_from relaxed the crystal itself. Its time sums all of its runs on this crystal, with any search of magnetic orders. A method with structure_from starts from that ground state, whose runs its time leaves out, and so does one with relaxed_again_from, which then relaxes the crystal by its own method. Runs on elements and free atoms, which many crystals share, are mostly left out too. Machines differ, so like runs' times can differ severalfold. K-points are counted before symmetry."], "measured": [{"quantity": "volume", "value": 14.93, "conditions": "at 290 K", "source": "Posse et al., Acta Crystallographica B, 2009; COD 2104455"}, {"quantity": "a", "value": 4.204, "conditions": "at 290 K", "source": "Posse et al., Acta Crystallographica B, 2009; COD 2104455"}, {"quantity": "b", "value": 14.573, "conditions": "at 290 K", "source": "Posse et al., Acta Crystallographica B, 2009; COD 2104455"}, {"quantity": "c", "value": 5.848, "conditions": "at 290 K", "source": "Posse et al., Acta Crystallographica B, 2009; COD 2104455"}], "calculated": {"the local density approximation": [{"method": "LDA", "program": "our DFT code", "values": {"volume": 13.89, "a": 4.131, "b": 14.167, "c": 5.697}, "minus_measured": {"volume": -1.04, "a": -0.073, "b": -0.406, "c": -0.151}, "volume_above_measured_percent": -6.9, "vCPU_hours": 0.059, "longest_run": "Our DFT code, LDA relaxation (12 atoms, 48 k-points, 8 steps): 20 s on 4 vCPUs (AMD EPYC)"}], "GGAs": [{"method": "AM05", "program": "VASP 6.6.1", "values": {"volume": 15.08, "a": 4.177, "b": 14.736, "c": 5.882}, "minus_measured": {"volume": 0.15, "a": -0.027, "b": 0.163, "c": 0.034}, "volume_above_measured_percent": 1.0}, {"method": "BLYP", "program": "our DFT code", "values": {"volume": 16.2, "a": 4.256, "b": 15.124, "c": 6.041}, "minus_measured": {"volume": 1.27, "a": 0.052, "b": 0.551, "c": 0.193}, "volume_above_measured_percent": 8.5, "vCPU_hours": 0.17, "longest_run": "Our DFT code, BLYP relaxation (12 atoms, 48 k-points, 13 steps): 1.8 min on 4 vCPUs (Intel Xeon)"}, {"method": "PBE", "program": "our DFT code", "values": {"volume": 15.66, "a": 4.229, "b": 14.937, "c": 5.951}, "minus_measured": {"volume": 0.73, "a": 0.025, "b": 0.364, "c": 0.103}, "volume_above_measured_percent": 4.9, "vCPU_hours": 0.12, "longest_run": "Our DFT code, PBE relaxation (12 atoms, 48 k-points, 8 steps): 63 s on 4 vCPUs (Intel Xeon)"}, {"method": "PBEsol", "program": "our DFT code", "values": {"volume": 14.75, "a": 4.171, "b": 14.568, "c": 5.824}, "minus_measured": {"volume": -0.18, "a": -0.033, "b": -0.005, "c": -0.024}, "volume_above_measured_percent": -1.2, "vCPU_hours": 0.082, "longest_run": "Our DFT code, PBEsol single point (12 atoms, 48 k-points, spin-polarised): 27 s on 4 vCPUs (Intel Xeon)"}, {"method": "revPBE", "program": "our DFT code", "values": {"volume": 16.4, "a": 4.264, "b": 15.263, "c": 6.048}, "minus_measured": {"volume": 1.47, "a": 0.06, "b": 0.69, "c": 0.2}, "volume_above_measured_percent": 9.9, "vCPU_hours": 0.08, "longest_run": "Our DFT code, revPBE relaxation (12 atoms, 48 k-points, 11 steps): 34 s on 4 vCPUs (AMD EPYC)"}, {"method": "RPBE", "program": "our DFT code", "values": {"volume": 16.63, "a": 4.282, "b": 15.352, "c": 6.07}, "minus_measured": {"volume": 1.7, "a": 0.078, "b": 0.779, "c": 0.222}, "volume_above_measured_percent": 11.4, "vCPU_hours": 0.084, "longest_run": "Our DFT code, RPBE relaxation (12 atoms, 48 k-points, 11 steps): 34 s on 4 vCPUs (AMD EPYC)"}], "GGAs with dispersion forces": [{"method": "BEEF-vdW", "program": "VASP 6.6.1", "values": {"volume": 16.04, "a": 4.283, "b": 15.022, "c": 5.985}, "minus_measured": {"volume": 1.11, "a": 0.079, "b": 0.449, "c": 0.137}, "volume_above_measured_percent": 7.5}, {"method": "optB86b-vdW", "program": "VASP 6.6.1", "values": {"volume": 14.9, "a": 4.239, "b": 14.503, "c": 5.817}, "minus_measured": {"volume": -0.03, "a": 0.035, "b": -0.07, "c": -0.031}, "volume_above_measured_percent": -0.2}, {"method": "optB88-vdW", "program": "VASP 6.6.1", "values": {"volume": 15.01, "a": 4.248, "b": 14.528, "c": 5.836}, "minus_measured": {"volume": 0.08, "a": 0.044, "b": -0.045, "c": -0.012}, "volume_above_measured_percent": 0.5}, {"method": "PBE+D3", "program": "our DFT code", "values": {"volume": 15.26, "a": 4.222, "b": 14.727, "c": 5.89}, "minus_measured": {"volume": 0.33, "a": 0.018, "b": 0.154, "c": 0.042}, "volume_above_measured_percent": 2.2, "vCPU_hours": 0.11, "longest_run": "Our DFT code, PBE+D3 relaxation (12 atoms, 48 k-points, 8 steps): 61 s on 4 vCPUs (Intel Xeon)"}, {"method": "rev-vdW-DF2", "program": "VASP 6.6.1", "values": {"volume": 15.0, "a": 4.236, "b": 14.551, "c": 5.84}, "minus_measured": {"volume": 0.07, "a": 0.032, "b": -0.022, "c": -0.008}, "volume_above_measured_percent": 0.5}, {"method": "revPBE+D3", "program": "our DFT code", "values": {"volume": 15.62, "a": 4.245, "b": 14.883, "c": 5.936}, "minus_measured": {"volume": 0.69, "a": 0.041, "b": 0.31, "c": 0.088}, "volume_above_measured_percent": 4.7, "vCPU_hours": 0.07, "longest_run": "Our DFT code, revPBE+D3 relaxation (12 atoms, 48 k-points, 8 steps): 25 s on 4 vCPUs (AMD EPYC)"}, {"method": "rVV10", "program": "VASP 6.6.1", "values": {"volume": 15.2, "a": 4.259, "b": 14.585, "c": 5.872}, "minus_measured": {"volume": 0.27, "a": 0.055, "b": 0.012, "c": 0.024}, "volume_above_measured_percent": 1.8}, {"method": "vdW-DF-cx", "program": "VASP 6.6.1", "values": {"volume": 14.81, "a": 4.223, "b": 14.501, "c": 5.806}, "minus_measured": {"volume": -0.12, "a": 0.019, "b": -0.072, "c": -0.042}, "volume_above_measured_percent": -0.8}, {"method": "vdW-DF2", "program": "VASP 6.6.1", "values": {"volume": 16.05, "a": 4.32, "b": 14.875, "c": 5.995}, "minus_measured": {"volume": 1.12, "a": 0.116, "b": 0.302, "c": 0.147}, "volume_above_measured_percent": 7.5}, {"method": "vdW-DF3-opt2", "program": "VASP 6.6.1", "values": {"volume": 14.85, "a": 4.23, "b": 14.483, "c": 5.818}, "minus_measured": {"volume": -0.08, "a": 0.026, "b": -0.09, "c": -0.03}, "volume_above_measured_percent": -0.5}], "meta-GGAs": [{"method": "LAK", "program": "VASP 6.6.1", "values": {"volume": 15.04, "a": 4.239, "b": 14.497, "c": 5.872}, "minus_measured": {"volume": 0.11, "a": 0.035, "b": -0.076, "c": 0.024}, "volume_above_measured_percent": 0.7}, {"method": "MS2", "program": "VASP 6.6.1", "values": {"volume": 14.83, "a": 4.211, "b": 14.5, "c": 5.827}, "minus_measured": {"volume": -0.1, "a": 0.007, "b": -0.073, "c": -0.021}, "volume_above_measured_percent": -0.7}, {"method": "revTPSS", "program": "VASP 6.6.1", "values": {"volume": 15.16, "a": 4.202, "b": 14.707, "c": 5.888}, "minus_measured": {"volume": 0.23, "a": -0.002, "b": 0.134, "c": 0.04}, "volume_above_measured_percent": 1.6}, {"method": "r²SCAN", "program": "our DFT code", "values": {"volume": 14.82, "a": 4.212, "b": 14.5, "c": 5.822}, "minus_measured": {"volume": -0.11, "a": 0.008, "b": -0.073, "c": -0.026}, "volume_above_measured_percent": -0.8, "vCPU_hours": 0.096, "longest_run": "Our DFT code, r²SCAN relaxation (12 atoms, 48 k-points, 7 steps): 30 s on 4 vCPUs (AMD EPYC)"}, {"method": "r²SCAN", "program": "VASP 6.6.1", "values": {"volume": 14.83, "a": 4.213, "b": 14.517, "c": 5.819}, "minus_measured": {"volume": -0.1, "a": 0.009, "b": -0.056, "c": -0.029}, "volume_above_measured_percent": -0.7}, {"method": "r²SCAN+D3", "program": "our DFT code", "values": {"volume": 14.62, "a": 4.209, "b": 14.401, "c": 5.79}, "minus_measured": {"volume": -0.31, "a": 0.005, "b": -0.172, "c": -0.058}, "volume_above_measured_percent": -2.0, "vCPU_hours": 0.1, "longest_run": "Our DFT code, r²SCAN+D3 relaxation (12 atoms, 48 k-points, 7 steps): 31 s on 4 vCPUs (AMD EPYC)"}, {"method": "r²SCAN+D4", "program": "our DFT code", "values": {"volume": 14.68, "a": 4.21, "b": 14.434, "c": 5.8}, "minus_measured": {"volume": -0.25, "a": 0.006, "b": -0.139, "c": -0.048}, "volume_above_measured_percent": -1.6, "vCPU_hours": 0.094, "longest_run": "Our DFT code, r²SCAN+D4 relaxation (12 atoms, 48 k-points, 7 steps): 29 s on 4 vCPUs (AMD EPYC)"}, {"method": "r²SCAN+rVV10", "program": "our DFT code", "values": {"volume": 14.48, "a": 4.214, "b": 14.315, "c": 5.762}, "minus_measured": {"volume": -0.45, "a": 0.01, "b": -0.258, "c": -0.086}, "volume_above_measured_percent": -3.0, "vCPU_hours": 0.18, "longest_run": "Our DFT code, r²SCAN+rVV10 relaxation (12 atoms, 48 k-points, 8 steps): 60 s on 4 vCPUs (AMD EPYC)"}, {"method": "SCAN", "program": "VASP 6.6.1", "values": {"volume": 14.64, "a": 4.21, "b": 14.41, "c": 5.793}, "minus_measured": {"volume": -0.29, "a": 0.006, "b": -0.163, "c": -0.055}, "volume_above_measured_percent": -1.9}, {"method": "r²SCAN, at 300 K with vibrations", "program": "Our DFT code; the learned potential PET-OMAD; the learned potential PET-MAD; the learned potential PET-OMat", "structure_from": "r²SCAN", "calculation": "quasi-harmonic phonons", "notes": ["Learned potentials only chose its wavevectors and screened its stability."], "caution": "Some of these results are doubtful; see the notes after them.", "values": {"volume": 15.11}, "details": {"volume": "and 14.82 without them"}, "minus_measured": {"volume": 0.18}, "vCPU_hours": 20, "longest_run": "Our DFT code, r²SCAN single point (48 atoms, 18 k-points): 82 s on 16 vCPUs (AMD EPYC)", "notes_on_the_results": {"notes": ["In DFT the crystal is stable at the wavevectors that were calculated, near the volume that zero-point motion gives it. It is stable throughout the zone in the learned potentials PET-MAD and PET-OMat, on structures that the potentials relaxed and DFT didn't. But in the learned potential PET-OMAD, which relaxes the structure in place of DFT, the crystal has an imaginary mode of 18i cm⁻¹ at rest or under a slight strain."]}}], "hybrid functionals": [{"method": "B3LYP", "program": "our DFT code", "values": {"volume": 15.65, "a": 4.214, "b": 14.938, "c": 5.965}, "minus_measured": {"volume": 0.72, "a": 0.01, "b": 0.365, "c": 0.117}, "volume_above_measured_percent": 4.8, "vCPU_hours": 0.88, "longest_run": "Our DFT code, B3LYP relaxation (12 atoms, 36 k-points, 8 steps): 2.4 min on 16 vCPUs (AMD EPYC)"}, {"method": "HSE06", "program": "our DFT code", "values": {"volume": 15.23, "a": 4.187, "b": 14.796, "c": 5.899}, "minus_measured": {"volume": 0.3, "a": -0.017, "b": 0.223, "c": 0.051}, "volume_above_measured_percent": 2.0, "vCPU_hours": 1.1, "longest_run": "Our DFT code, HSE06 relaxation (12 atoms, 36 k-points, 8 steps): 3.3 min on 16 vCPUs (Intel Xeon)"}, {"method": "HSE06+D3", "program": "our DFT code", "values": {"volume": 14.73, "a": 4.174, "b": 14.529, "c": 5.829}, "minus_measured": {"volume": -0.2, "a": -0.03, "b": -0.044, "c": -0.019}, "volume_above_measured_percent": -1.3, "vCPU_hours": 1.9, "longest_run": "Our DFT code, HSE06+D3 relaxation (12 atoms, 36 k-points, 7 steps): 6.0 min on 16 vCPUs (AMD EPYC)"}, {"method": "HSEsol", "program": "our DFT code", "values": {"volume": 14.56, "a": 4.143, "b": 14.508, "c": 5.814}, "minus_measured": {"volume": -0.37, "a": -0.061, "b": -0.065, "c": -0.034}, "volume_above_measured_percent": -2.5, "vCPU_hours": 1.2, "longest_run": "Our DFT code, HSEsol relaxation (12 atoms, 36 k-points, 8 steps): 2.4 min on 16 vCPUs (AMD EPYC)"}, {"method": "PBE0", "program": "our DFT code", "values": {"volume": 15.2, "a": 4.185, "b": 14.779, "c": 5.897}, "minus_measured": {"volume": 0.27, "a": -0.019, "b": 0.206, "c": 0.049}, "volume_above_measured_percent": 1.8, "vCPU_hours": 0.84, "longest_run": "Our DFT code, PBE0 relaxation (12 atoms, 36 k-points, 7 steps): 2.3 min on 16 vCPUs (AMD EPYC)"}, {"method": "r²SCAN0", "program": "our DFT code", "values": {"volume": 14.65, "a": 4.184, "b": 14.467, "c": 5.81}, "minus_measured": {"volume": -0.28, "a": -0.02, "b": -0.106, "c": -0.038}, "volume_above_measured_percent": -1.8, "vCPU_hours": 0.79, "longest_run": "Our DFT code, r²SCAN0 relaxation (12 atoms, 36 k-points, 7 steps): 2.1 min on 16 vCPUs (AMD EPYC)"}, {"method": "r²SCANh", "program": "our DFT code", "values": {"volume": 14.74, "a": 4.201, "b": 14.481, "c": 5.815}, "minus_measured": {"volume": -0.19, "a": -0.003, "b": -0.092, "c": -0.033}, "volume_above_measured_percent": -1.2, "vCPU_hours": 0.54, "longest_run": "Our DFT code, r²SCANh relaxation (12 atoms, 36 k-points, 4 steps): 65 s on 16 vCPUs (AMD EPYC)"}], "quantum Monte Carlo and coupled clusters": [{"method": "AFQMC", "program": "Our DFT code; VASP 6.6.1", "structure_from": "r²SCAN", "calculation": "AFQMC on the volume", "qualified_as": {"volume": "in a supercell of 12 atoms, carried to the infinite crystal by the RPA"}, "uncertainty_of_the_calculation": {"volume": 0.24}, "notes": ["Our DFT code calculated the energy by auxiliary-field quantum Monte Carlo (AFQMC) at 13.41, 14.82 and 16.37 Å³ per atom, in a supercell of 12 atoms at one k-point, with a basis made from PBEsol's orbitals. VASP carried it to the infinite crystal by the random-phase approximation (RPA) on Hartree–Fock orbitals. The cell's shape changes as it does under a slight pressure in r²SCAN. At each volume, r²SCAN relaxed the atoms."], "values": {"volume": 14.76}, "minus_measured": {"volume": -0.17}}]}, "without_a_value": [{"methods": ["OFR2 in VASP"], "why": "Our set-up doesn't run it."}]}